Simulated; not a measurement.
{"formula": "TbInO3", "space_group": "P6_3cm", "property": "cell", "units": {"volume": "Å³ per atom", "a": "Å", "c": "Å"}, "notes": ["The measured volume is a single paper's, mostly at room temperature, and other papers' can differ from it by 1 or 2%.", "A calculated cell leaves out zero-point and thermal expansion, unless its method names them.", "The starting structure is a measured one from the Crystallography Open Database, with 30 atoms in the primitive cell.", "Our PAW files hold the 4f electrons of Tb in the core, as those of a trivalent ion, so its 4f moments and levels are left out unless a method treats that shell by name.", "A method without structure_from relaxed the crystal itself. Its time sums all of its runs on this crystal, with any search of magnetic orders. A method with structure_from starts from that ground state, whose runs its time leaves out, and so does one with relaxed_again_from, which then relaxes the crystal by its own method. Runs on elements and free atoms, which many crystals share, are mostly left out too. Machines differ, so like runs' times can differ severalfold. K-points are counted before symmetry."], "measured": [{"quantity": "volume", "value": 14.14, "conditions": "at an unlisted temperature", "source": "Min et al., Crystals, 2023; COD 1568586"}, {"quantity": "a", "value": 6.309, "conditions": "at an unlisted temperature", "source": "Min et al., Crystals, 2023; COD 1568586"}, {"quantity": "c", "value": 12.307, "conditions": "at an unlisted temperature", "source": "Min et al., Crystals, 2023; COD 1568586"}], "calculated": {"the local density approximation": [{"method": "LDA", "program": "our DFT code", "values": {"volume": 13.61, "a": 6.234, "c": 12.127}, "minus_measured": {"volume": -0.53, "a": -0.075, "c": -0.18}, "volume_above_measured_percent": -3.8, "vCPU_hours": 0.29, "longest_run": "Our DFT code, LDA relaxation (30 atoms, 32 k-points, 5 steps): 55 s on 4 vCPUs (AMD EPYC)"}], "GGAs": [{"method": "AM05", "program": "VASP 6.6.1", "values": {"volume": 14.03, "a": 6.302, "c": 12.238}, "minus_measured": {"volume": -0.11, "a": -0.007, "c": -0.069}, "volume_above_measured_percent": -0.8}, {"method": "BLYP", "program": "our DFT code", "values": {"volume": 14.99, "a": 6.445, "c": 12.504}, "minus_measured": {"volume": 0.85, "a": 0.136, "c": 0.197}, "volume_above_measured_percent": 6.0, "vCPU_hours": 0.38, "longest_run": "Our DFT code, BLYP relaxation (30 atoms, 32 k-points, 8 steps): 94 s on 4 vCPUs (AMD EPYC)"}, {"method": "PBE", "program": "VASP 6.6.1", "values": {"volume": 14.51, "a": 6.373, "c": 12.374}, "minus_measured": {"volume": 0.37, "a": 0.064, "c": 0.067}, "volume_above_measured_percent": 2.6}, {"method": "PBE", "program": "our DFT code", "values": {"volume": 14.53, "a": 6.377, "c": 12.379}, "minus_measured": {"volume": 0.39, "a": 0.068, "c": 0.072}, "volume_above_measured_percent": 2.8, "vCPU_hours": 0.35, "longest_run": "Our DFT code, PBE relaxation (30 atoms, 32 k-points, 7 steps): 76 s on 4 vCPUs (AMD EPYC)"}, {"method": "PBEsol", "program": "our DFT code", "values": {"volume": 14.01, "a": 6.297, "c": 12.234}, "minus_measured": {"volume": -0.13, "a": -0.012, "c": -0.073}, "volume_above_measured_percent": -1.0, "vCPU_hours": 0.31, "longest_run": "Our DFT code, PBEsol relaxation (30 atoms, 32 k-points, 6 steps): 64 s on 4 vCPUs (AMD EPYC)"}, {"method": "PBEsol", "program": "VASP 6.6.1", "values": {"volume": 13.98, "a": 6.294, "c": 12.23}, "minus_measured": {"volume": -0.16, "a": -0.015, "c": -0.077}, "volume_above_measured_percent": -1.1}, {"method": "revPBE", "program": "our DFT code", "values": {"volume": 14.82, "a": 6.42, "c": 12.451}, "minus_measured": {"volume": 0.68, "a": 0.111, "c": 0.144}, "volume_above_measured_percent": 4.8, "vCPU_hours": 0.33, "longest_run": "Our DFT code, revPBE relaxation (30 atoms, 32 k-points, 8 steps): 95 s on 4 vCPUs (AMD EPYC)"}, {"method": "RPBE", "program": "our DFT code", "values": {"volume": 14.92, "a": 6.436, "c": 12.479}, "minus_measured": {"volume": 0.78, "a": 0.127, "c": 0.172}, "volume_above_measured_percent": 5.5, "vCPU_hours": 0.31, "longest_run": "Our DFT code, RPBE relaxation (30 atoms, 32 k-points, 8 steps): 89 s on 4 vCPUs (AMD EPYC)"}], "GGAs with dispersion forces": [{"method": "BEEF-vdW", "program": "VASP 6.6.1", "values": {"volume": 14.69, "a": 6.397, "c": 12.433}, "minus_measured": {"volume": 0.55, "a": 0.088, "c": 0.126}, "volume_above_measured_percent": 3.9}, {"method": "optB86b-vdW", "program": "VASP 6.6.1", "values": {"volume": 14.22, "a": 6.325, "c": 12.316}, "minus_measured": {"volume": 0.08, "a": 0.016, "c": 0.009}, "volume_above_measured_percent": 0.6}, {"method": "optB88-vdW", "program": "VASP 6.6.1", "values": {"volume": 14.37, "a": 6.347, "c": 12.358}, "minus_measured": {"volume": 0.23, "a": 0.038, "c": 0.051}, "volume_above_measured_percent": 1.6}, {"method": "PBE+D3", "program": "our DFT code", "values": {"volume": 14.28, "a": 6.335, "c": 12.324}, "minus_measured": {"volume": 0.14, "a": 0.026, "c": 0.017}, "volume_above_measured_percent": 1.0, "vCPU_hours": 0.34, "longest_run": "Our DFT code, PBE+D3 relaxation (30 atoms, 32 k-points, 6 steps): 67 s on 4 vCPUs (AMD EPYC)"}, {"method": "rev-vdW-DF2", "program": "VASP 6.6.1", "values": {"volume": 14.26, "a": 6.33, "c": 12.324}, "minus_measured": {"volume": 0.12, "a": 0.021, "c": 0.017}, "volume_above_measured_percent": 0.8}, {"method": "revPBE+D3", "program": "our DFT code", "values": {"volume": 14.32, "a": 6.339, "c": 12.348}, "minus_measured": {"volume": 0.18, "a": 0.03, "c": 0.041}, "volume_above_measured_percent": 1.3, "vCPU_hours": 0.32, "longest_run": "Our DFT code, revPBE+D3 relaxation (30 atoms, 32 k-points, 6 steps): 70 s on 4 vCPUs (AMD EPYC)"}, {"method": "rVV10", "program": "VASP 6.6.1", "values": {"volume": 14.69, "a": 6.394, "c": 12.444}, "minus_measured": {"volume": 0.55, "a": 0.085, "c": 0.137}, "volume_above_measured_percent": 3.8}, {"method": "vdW-DF-cx", "program": "VASP 6.6.1", "values": {"volume": 14.09, "a": 6.305, "c": 12.276}, "minus_measured": {"volume": -0.05, "a": -0.004, "c": -0.031}, "volume_above_measured_percent": -0.4}, {"method": "vdW-DF2", "program": "VASP 6.6.1", "values": {"volume": 15.26, "a": 6.478, "c": 12.6}, "minus_measured": {"volume": 1.12, "a": 0.169, "c": 0.293}, "volume_above_measured_percent": 7.9}, {"method": "vdW-DF3-opt2", "program": "VASP 6.6.1", "values": {"volume": 14.2, "a": 6.321, "c": 12.307}, "minus_measured": {"volume": 0.06, "a": 0.012, "c": 0.0}, "volume_above_measured_percent": 0.4}], "meta-GGAs": [{"method": "LAK", "program": "VASP 6.6.1", "values": {"volume": 14.51, "a": 6.368, "c": 12.395}, "minus_measured": {"volume": 0.37, "a": 0.059, "c": 0.088}, "volume_above_measured_percent": 2.6}, {"method": "MS2", "program": "VASP 6.6.1", "values": {"volume": 14.02, "a": 6.302, "c": 12.228}, "minus_measured": {"volume": -0.12, "a": -0.007, "c": -0.079}, "volume_above_measured_percent": -0.9}, {"method": "revTPSS", "program": "VASP 6.6.1", "values": {"volume": 14.23, "a": 6.33, "c": 12.299}, "minus_measured": {"volume": 0.09, "a": 0.021, "c": -0.008}, "volume_above_measured_percent": 0.6}, {"method": "r²SCAN", "program": "our DFT code", "values": {"volume": 14.12, "a": 6.312, "c": 12.279}, "minus_measured": {"volume": -0.02, "a": 0.003, "c": -0.028}, "volume_above_measured_percent": -0.1, "vCPU_hours": 0.27, "longest_run": "Our DFT code, r²SCAN single point with band energies (30 atoms, 32 k-points, bands at 40 k-points): 33 s on 16 vCPUs (AMD EPYC)"}, {"method": "r²SCAN", "program": "VASP 6.6.1", "values": {"volume": 14.11, "a": 6.31, "c": 12.279}, "minus_measured": {"volume": -0.03, "a": 0.001, "c": -0.028}, "volume_above_measured_percent": -0.2}, {"method": "r²SCAN+D3", "program": "our DFT code", "values": {"volume": 14.01, "a": 6.294, "c": 12.253}, "minus_measured": {"volume": -0.13, "a": -0.015, "c": -0.054}, "volume_above_measured_percent": -0.9, "vCPU_hours": 0.22, "longest_run": "Our DFT code, r²SCAN+D3 single point (30 atoms, 108 k-points): 30 s on 4 vCPUs (AMD EPYC)"}, {"method": "r²SCAN+D4", "program": "our DFT code", "values": {"volume": 14.03, "a": 6.298, "c": 12.256}, "minus_measured": {"volume": -0.11, "a": -0.011, "c": -0.051}, "volume_above_measured_percent": -0.8, "vCPU_hours": 0.25, "longest_run": "Our DFT code, r²SCAN+D4 single point (30 atoms, 108 k-points): 27 s on 4 vCPUs (AMD EPYC)"}, {"method": "r²SCAN+rVV10", "program": "our DFT code", "values": {"volume": 14.0, "a": 6.291, "c": 12.252}, "minus_measured": {"volume": -0.14, "a": -0.018, "c": -0.055}, "volume_above_measured_percent": -1.0, "vCPU_hours": 0.45, "longest_run": "Our DFT code, r²SCAN+rVV10 single point (30 atoms, 32 k-points, spin-polarised): 34 s on 4 vCPUs (AMD EPYC)"}, {"method": "SCAN", "program": "VASP 6.6.1", "values": {"volume": 13.98, "a": 6.289, "c": 12.245}, "minus_measured": {"volume": -0.16, "a": -0.02, "c": -0.062}, "volume_above_measured_percent": -1.1}], "hybrid functionals": [{"method": "B3LYP", "program": "our DFT code", "values": {"volume": 14.5, "a": 6.372, "c": 12.371}, "minus_measured": {"volume": 0.36, "a": 0.063, "c": 0.064}, "volume_above_measured_percent": 2.6, "vCPU_hours": 3.2, "longest_run": "Our DFT code, B3LYP relaxation (30 atoms, 18 k-points, 5 steps): 6.6 min on 16 vCPUs (AMD EPYC)"}, {"method": "HSE06", "program": "our DFT code", "values": {"volume": 14.09, "a": 6.31, "c": 12.259}, "minus_measured": {"volume": -0.05, "a": 0.001, "c": -0.048}, "volume_above_measured_percent": -0.4, "vCPU_hours": 3.1, "longest_run": "Our DFT code, HSE06 relaxation (30 atoms, 18 k-points, 5 steps): 7.7 min on 16 vCPUs (AMD EPYC)"}, {"method": "HSE06+D3", "program": "our DFT code", "values": {"volume": 13.78, "a": 6.26, "c": 12.185}, "minus_measured": {"volume": -0.36, "a": -0.049, "c": -0.122}, "volume_above_measured_percent": -2.5, "vCPU_hours": 3.3, "longest_run": "Our DFT code, HSE06+D3 relaxation (30 atoms, 18 k-points, 5 steps): 6.2 min on 16 vCPUs (AMD EPYC)"}, {"method": "HSEsol", "program": "our DFT code", "values": {"volume": 13.75, "a": 6.257, "c": 12.161}, "minus_measured": {"volume": -0.39, "a": -0.052, "c": -0.146}, "volume_above_measured_percent": -2.8, "vCPU_hours": 3.2, "longest_run": "Our DFT code, HSEsol relaxation (30 atoms, 18 k-points, 7 steps): 9.3 min on 16 vCPUs (AMD EPYC)"}, {"method": "PBE0", "program": "our DFT code", "values": {"volume": 14.09, "a": 6.309, "c": 12.258}, "minus_measured": {"volume": -0.05, "a": 0.0, "c": -0.049}, "volume_above_measured_percent": -0.4, "vCPU_hours": 4.1, "longest_run": "Our DFT code, PBE0 relaxation (30 atoms, 18 k-points, 5 steps): 12 min on 16 vCPUs (AMD EPYC)"}, {"method": "r²SCAN0", "program": "our DFT code", "values": {"volume": 13.89, "a": 6.277, "c": 12.213}, "minus_measured": {"volume": -0.25, "a": -0.032, "c": -0.094}, "volume_above_measured_percent": -1.8, "vCPU_hours": 2.5, "longest_run": "Our DFT code, r²SCAN0 relaxation (30 atoms, 18 k-points, 6 steps): 5.8 min on 16 vCPUs (AMD EPYC)"}, {"method": "r²SCANh", "program": "our DFT code", "values": {"volume": 14.02, "a": 6.296, "c": 12.253}, "minus_measured": {"volume": -0.12, "a": -0.013, "c": -0.054}, "volume_above_measured_percent": -0.8, "vCPU_hours": 2.2, "longest_run": "Our DFT code, r²SCANh relaxation (30 atoms, 18 k-points, 4 steps): 5.4 min on 16 vCPUs (AMD EPYC)"}]}, "without_a_value": [{"methods": ["HSE06 in VASP"], "why": "Our set-up doesn't run it."}, {"methods": ["r²SCAN in ABINIT"], "why": "Our set-up doesn't run it."}, {"methods": ["r²SCAN-L in VASP"], "why": "Our set-up doesn't run it."}, {"methods": ["OFR2 in VASP"], "why": "Our set-up doesn't run it."}]}